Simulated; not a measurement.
{"formula": "PbTe", "space_group": "Fm-3m", "property": "sound and Debye temperature", "units": {"Debye temperature": "K"}, "notes": ["The starting structure is a measured one from the Crystallography Open Database, with 2 atoms in the primitive cell.", "A method without structure_from relaxed the crystal itself. Its time sums all of its runs on this crystal, with any search of magnetic orders. A method with structure_from starts from that ground state, whose runs its time leaves out, and so does one with relaxed_again_from, which then relaxes the crystal by its own method. Runs on elements and free atoms, which many crystals share, are mostly left out too. Machines differ, so like runs' times can differ severalfold. K-points are counted before symmetry."], "measured": [{"quantity": "Debye temperature", "value": 168, "conditions": "from the low-temperature heat capacity, on a single crystal", "source": "Matsushita et al., arXiv:cond-mat/0605717, 2006"}], "calculated": {"the local density approximation": [{"method": "LDA, from the elastic constants", "program": "our DFT code", "structure_from": "LDA", "calculation": "Christoffel's equation for sound", "values": {"Debye temperature": 181}, "minus_measured": {"Debye temperature": 13}, "vCPU_hours": 0.019, "longest_run": "Our DFT code, LDA relaxation in a fixed cell for the elastic constants (2 atoms, 9×9×9 k-mesh, 1 step): 15 s on 4 vCPUs (Intel Xeon)"}], "GGAs": [{"method": "AM05, from the elastic constants", "program": "VASP 6.6.1", "structure_from": "AM05", "calculation": "Christoffel's equation for sound", "values": {"Debye temperature": 174}, "minus_measured": {"Debye temperature": 6}}, {"method": "BLYP, from the elastic constants", "program": "our DFT code", "structure_from": "BLYP", "calculation": "Christoffel's equation for sound", "values": {"Debye temperature": 163}, "minus_measured": {"Debye temperature": -5}, "vCPU_hours": 0.012, "longest_run": "Our DFT code, BLYP relaxation in a fixed cell for the elastic constants (2 atoms, 6×6×6 k-mesh, 1 step): 6 s on 4 vCPUs (Intel Xeon)"}, {"method": "PBE, from the elastic constants", "program": "our DFT code", "structure_from": "PBE", "calculation": "Christoffel's equation for sound", "values": {"Debye temperature": 169}, "minus_measured": {"Debye temperature": 1}, "vCPU_hours": 0.0067, "longest_run": "Our DFT code, PBE relaxation in a fixed cell for the elastic constants (2 atoms, 9×9×9 k-mesh, 1 step): 3 s on 4 vCPUs (Intel Xeon)"}, {"method": "PBEsol, from the elastic constants", "program": "our DFT code", "structure_from": "PBEsol", "calculation": "Christoffel's equation for sound", "values": {"Debye temperature": 175}, "minus_measured": {"Debye temperature": 7}, "vCPU_hours": 0.017, "longest_run": "Our DFT code, PBEsol relaxation in a fixed cell for the elastic constants (2 atoms, 9×9×9 k-mesh, 1 step): 12 s on 4 vCPUs (Intel Xeon)"}, {"method": "revPBE, from the elastic constants", "program": "our DFT code", "structure_from": "revPBE", "calculation": "Christoffel's equation for sound", "values": {"Debye temperature": 165}, "minus_measured": {"Debye temperature": -3}, "vCPU_hours": 0.022, "longest_run": "Our DFT code, revPBE relaxation in a fixed cell for the elastic constants (2 atoms, 9×9×9 k-mesh, 1 step): 17 s on 4 vCPUs (Intel Xeon)"}, {"method": "RPBE, from the elastic constants", "program": "our DFT code", "structure_from": "RPBE", "calculation": "Christoffel's equation for sound", "values": {"Debye temperature": 163}, "minus_measured": {"Debye temperature": -5}, "vCPU_hours": 0.022, "longest_run": "Our DFT code, RPBE relaxation in a fixed cell for the elastic constants (2 atoms, 9×9×9 k-mesh, 1 step): 10 s on 4 vCPUs (Intel Xeon)"}], "GGAs with dispersion forces": [{"method": "BEEF-vdW, from the elastic constants", "program": "VASP 6.6.1", "structure_from": "BEEF-vdW", "calculation": "Christoffel's equation for sound", "values": {"Debye temperature": 164}, "minus_measured": {"Debye temperature": -4}}, {"method": "optB86b-vdW, from the elastic constants", "program": "VASP 6.6.1", "structure_from": "optB86b-vdW", "calculation": "Christoffel's equation for sound", "values": {"Debye temperature": 171}, "minus_measured": {"Debye temperature": 3}}, {"method": "optB88-vdW, from the elastic constants", "program": "VASP 6.6.1", "structure_from": "optB88-vdW", "calculation": "Christoffel's equation for sound", "values": {"Debye temperature": 169}, "minus_measured": {"Debye temperature": 1}}, {"method": "PBE+D3, from the elastic constants", "program": "our DFT code", "structure_from": "PBE+D3", "calculation": "Christoffel's equation for sound", "values": {"Debye temperature": 173}, "minus_measured": {"Debye temperature": 5}, "vCPU_hours": 0.0067, "longest_run": "Our DFT code, PBE+D3 relaxation in a fixed cell for the elastic constants (2 atoms, 9×9×9 k-mesh, 1 step): 3 s on 4 vCPUs (Intel Xeon)"}, {"method": "rev-vdW-DF2, from the elastic constants", "program": "VASP 6.6.1", "structure_from": "rev-vdW-DF2", "calculation": "Christoffel's equation for sound", "values": {"Debye temperature": 171}, "minus_measured": {"Debye temperature": 3}}, {"method": "revPBE+D3, from the elastic constants", "program": "our DFT code", "structure_from": "revPBE+D3", "calculation": "Christoffel's equation for sound", "values": {"Debye temperature": 173}, "minus_measured": {"Debye temperature": 5}, "vCPU_hours": 0.02, "longest_run": "Our DFT code, revPBE+D3 relaxation in a fixed cell for the elastic constants (2 atoms, 9×9×9 k-mesh, 1 step): 10 s on 4 vCPUs (Intel Xeon)"}, {"method": "rVV10, from the elastic constants", "program": "VASP 6.6.1", "structure_from": "rVV10", "calculation": "Christoffel's equation for sound", "values": {"Debye temperature": 167}, "minus_measured": {"Debye temperature": -1}}, {"method": "vdW-DF-cx, from the elastic constants", "program": "VASP 6.6.1", "structure_from": "vdW-DF-cx", "calculation": "Christoffel's equation for sound", "values": {"Debye temperature": 172}, "minus_measured": {"Debye temperature": 4}}, {"method": "vdW-DF2, from the elastic constants", "program": "VASP 6.6.1", "structure_from": "vdW-DF2", "calculation": "Christoffel's equation for sound", "values": {"Debye temperature": 159}, "minus_measured": {"Debye temperature": -9}}, {"method": "vdW-DF3-opt2, from the elastic constants", "program": "VASP 6.6.1", "structure_from": "vdW-DF3-opt2", "calculation": "Christoffel's equation for sound", "values": {"Debye temperature": 172}, "minus_measured": {"Debye temperature": 4}}], "meta-GGAs": [{"method": "LAK, from the elastic constants", "program": "VASP 6.6.1", "structure_from": "LAK", "calculation": "Christoffel's equation for sound", "values": {"Debye temperature": 168}, "minus_measured": {"Debye temperature": 0}}, {"method": "MS2, from the elastic constants", "program": "VASP 6.6.1", "structure_from": "MS2", "calculation": "Christoffel's equation for sound", "values": {"Debye temperature": 175}, "minus_measured": {"Debye temperature": 7}}, {"method": "OFR2, from the elastic constants", "program": "VASP 6.6.1", "structure_from": "OFR2", "calculation": "Christoffel's equation for sound", "values": {"Debye temperature": 176}, "minus_measured": {"Debye temperature": 8}}, {"method": "revTPSS, from the elastic constants", "program": "VASP 6.6.1", "structure_from": "revTPSS", "calculation": "Christoffel's equation for sound", "values": {"Debye temperature": 168}, "minus_measured": {"Debye temperature": 0}}, {"method": "r²SCAN+D3, from the elastic constants", "program": "our DFT code", "structure_from": "r²SCAN+D3", "calculation": "Christoffel's equation for sound", "values": {"Debye temperature": 178}, "minus_measured": {"Debye temperature": 10}, "vCPU_hours": 0.027, "longest_run": "Our DFT code, r²SCAN+D3 relaxation in a fixed cell for the elastic constants (2 atoms, 7×7×7 k-mesh, 1 step): 20 s on 4 vCPUs (Intel Xeon)"}, {"method": "r²SCAN+D4, from the elastic constants", "program": "our DFT code", "structure_from": "r²SCAN+D4", "calculation": "Christoffel's equation for sound", "values": {"Debye temperature": 176}, "minus_measured": {"Debye temperature": 8}, "vCPU_hours": 0.024, "longest_run": "Our DFT code, r²SCAN+D4 relaxation in a fixed cell for the elastic constants (2 atoms, 7×7×7 k-mesh, 1 step): 14 s on 4 vCPUs (Intel Xeon)"}, {"method": "r²SCAN+rVV10, from the elastic constants", "program": "our DFT code", "structure_from": "r²SCAN+rVV10", "calculation": "Christoffel's equation for sound", "values": {"Debye temperature": 178}, "minus_measured": {"Debye temperature": 10}, "vCPU_hours": 0.052, "longest_run": "Our DFT code, r²SCAN+rVV10 relaxation in a fixed cell for the elastic constants (2 atoms, 7×7×7 k-mesh, 1 step): 39 s on 4 vCPUs (Intel Xeon)"}, {"method": "r²SCAN, from the elastic constants", "program": "our DFT code", "structure_from": "r²SCAN", "calculation": "Christoffel's equation for sound", "values": {"Debye temperature": 176}, "minus_measured": {"Debye temperature": 8}, "vCPU_hours": 0.01, "longest_run": "Our DFT code, r²SCAN relaxation in a fixed cell for the elastic constants (2 atoms, 7×7×7 k-mesh, 1 step): 5 s on 4 vCPUs (Intel Xeon)"}, {"method": "r²SCAN, from the elastic constants", "program": "VASP 6.6.1", "structure_from": "r²SCAN", "calculation": "Christoffel's equation for sound", "values": {"Debye temperature": 176}, "minus_measured": {"Debye temperature": 8}}, {"method": "SCAN, from the elastic constants", "program": "VASP 6.6.1", "structure_from": "SCAN", "calculation": "Christoffel's equation for sound", "values": {"Debye temperature": 176}, "minus_measured": {"Debye temperature": 8}}], "hybrid functionals": [{"method": "B3LYP, from the polycrystal's moduli", "program": "our DFT code", "structure_from": "B3LYP", "calculation": "small strains in a hybrid", "notes": ["Our DFT code strained the relaxed crystal in B3LYP. Its stresses are corrected for a coarse k-mesh by runs of r²SCAN."], "values": {"Debye temperature": 175}, "minus_measured": {"Debye temperature": 7}, "vCPU_hours": 0.072, "longest_run": "Our DFT code, r²SCAN relaxation in a fixed cell for the elastic constants (2 atoms, 6×6×6 k-mesh, 1 step): 7 s on 4 vCPUs (Intel Xeon)"}, {"method": "HSE06+D3, from the polycrystal's moduli", "program": "our DFT code", "structure_from": "HSE06+D3", "calculation": "small strains in HSE06", "notes": ["Our DFT code strained the relaxed crystal in HSE06+D3. Its stresses are corrected for a coarse k-mesh by runs of r²SCAN+rVV10."], "values": {"Debye temperature": 195}, "minus_measured": {"Debye temperature": 27}, "vCPU_hours": 0.26, "longest_run": "Our DFT code, r²SCAN+rVV10 relaxation in a fixed cell for the elastic constants (2 atoms, 9×9×9 k-mesh, 1 step): 28 s on 4 vCPUs (Intel Xeon)"}, {"method": "HSE06, from the polycrystal's moduli", "program": "our DFT code", "structure_from": "HSE06", "calculation": "small strains in HSE06", "notes": ["Our DFT code strained the relaxed crystal in HSE06. Its stresses are corrected for a coarse k-mesh by runs of r²SCAN."], "values": {"Debye temperature": 185}, "minus_measured": {"Debye temperature": 17}, "vCPU_hours": 0.15, "longest_run": "Our DFT code, HSE06 relaxation in a fixed cell for the elastic constants (2 atoms, 4×4×4 k-mesh, 1 step): 16 s on 16 vCPUs (Intel Xeon)"}, {"method": "HSEsol, from the polycrystal's moduli", "program": "our DFT code", "structure_from": "HSEsol", "calculation": "small strains in a hybrid", "notes": ["Our DFT code strained the relaxed crystal in HSEsol. Its stresses are corrected for a coarse k-mesh by runs of r²SCAN."], "values": {"Debye temperature": 191}, "minus_measured": {"Debye temperature": 23}, "vCPU_hours": 0.076, "longest_run": "Our DFT code, HSEsol relaxation in a fixed cell for the elastic constants (2 atoms, 5×5×5 k-mesh, 1 step): 6 s on 16 vCPUs (AMD EPYC)"}, {"method": "PBE0, from the polycrystal's moduli", "program": "our DFT code", "structure_from": "PBE0", "calculation": "small strains in a hybrid", "notes": ["Our DFT code strained the relaxed crystal in PBE0. Its stresses are corrected for a coarse k-mesh by runs of r²SCAN."], "values": {"Debye temperature": 185}, "minus_measured": {"Debye temperature": 17}, "vCPU_hours": 0.071, "longest_run": "Our DFT code, r²SCAN relaxation in a fixed cell for the elastic constants (2 atoms, 7×7×7 k-mesh, 1 step): 8 s on 4 vCPUs (Intel Xeon)"}, {"method": "r²SCAN0, from the polycrystal's moduli", "program": "our DFT code", "structure_from": "r²SCAN0", "calculation": "small strains in a hybrid", "notes": ["Our DFT code strained the relaxed crystal in r²SCAN0. Its stresses are corrected for a coarse k-mesh by runs of r²SCAN."], "values": {"Debye temperature": 188}, "minus_measured": {"Debye temperature": 20}, "vCPU_hours": 0.097, "longest_run": "Our DFT code, r²SCAN0 relaxation in a fixed cell for the elastic constants (2 atoms, 4×4×4 k-mesh, 1 step): 9 s on 16 vCPUs (AMD EPYC)"}, {"method": "r²SCANh, from the polycrystal's moduli", "program": "our DFT code", "structure_from": "r²SCANh", "calculation": "small strains in a hybrid", "notes": ["Our DFT code strained the relaxed crystal in r²SCANh. Its stresses are corrected for a coarse k-mesh by runs of r²SCAN."], "values": {"Debye temperature": 186}, "minus_measured": {"Debye temperature": 18}, "vCPU_hours": 0.14, "longest_run": "Our DFT code, r²SCANh relaxation in a fixed cell for the elastic constants (2 atoms, 4×4×4 k-mesh, 1 step): 23 s on 16 vCPUs (AMD EPYC)"}]}}